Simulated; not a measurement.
{"formula": "CsLaP4O12", "space_group": "P2_1", "property": "cell", "units": {"volume": "Å³ per atom", "a": "Å", "b": "Å", "c": "Å", "β": "degrees"}, "notes": ["The measured volume is a single paper's, mostly at room temperature, and other papers' can differ from it by 1 or 2%.", "A calculated cell leaves out zero-point and thermal expansion, unless its method names them.", "The starting structure is a measured one from the Crystallography Open Database, with 36 atoms in the primitive cell.", "The measured cell has been carried to the calculated one's setting, which needn't be its paper's.", "A method without structure_from relaxed the crystal itself. Its time sums all of its runs on this crystal, with any search of magnetic orders. A method with structure_from starts from that ground state, whose runs its time leaves out, and so does one with relaxed_again_from, which then relaxes the crystal by its own method. Runs on elements and free atoms, which many crystals share, are mostly left out too. Machines differ, so like runs' times can differ severalfold. K-points are counted before symmetry."], "measured": [{"quantity": "volume", "value": 16.23, "conditions": "at an unlisted temperature", "source": "Sun et al., Acta Crystallographica E, 2004; COD 2203259"}, {"quantity": "a", "value": 7.218, "conditions": "at an unlisted temperature", "source": "Sun et al., Acta Crystallographica E, 2004; COD 2203259"}, {"quantity": "b", "value": 9.254, "conditions": "at an unlisted temperature", "source": "Sun et al., Acta Crystallographica E, 2004; COD 2203259"}, {"quantity": "c", "value": 8.864, "conditions": "at an unlisted temperature", "source": "Sun et al., Acta Crystallographica E, 2004; COD 2203259"}, {"quantity": "β", "value": 99.38, "conditions": "at an unlisted temperature", "source": "Sun et al., Acta Crystallographica E, 2004; COD 2203259"}], "calculated": {"the local density approximation": [{"method": "LDA", "program": "our DFT code", "values": {"volume": 15.78, "a": 7.155, "b": 9.208, "c": 8.728, "β": 99.02}, "minus_measured": {"volume": -0.45, "a": -0.063, "b": -0.046, "c": -0.136, "β": -0.36}, "volume_above_measured_percent": -2.8, "vCPU_hours": 0.44, "longest_run": "Our DFT code, LDA single point (36 atoms, 20 k-points, spin-polarised): 67 s on 4 vCPUs (AMD EPYC)"}], "GGAs": [{"method": "BLYP", "program": "our DFT code", "values": {"volume": 17.47, "a": 7.397, "b": 9.513, "c": 9.06, "β": 99.46}, "minus_measured": {"volume": 1.24, "a": 0.179, "b": 0.259, "c": 0.196, "β": 0.08}, "volume_above_measured_percent": 7.7, "vCPU_hours": 0.42, "longest_run": "Our DFT code, BLYP single point (36 atoms, 16 k-points, spin-polarised): 52 s on 4 vCPUs (AMD EPYC)"}, {"method": "PBE", "program": "VASP 6.6.1", "values": {"volume": 16.98, "a": 7.322, "b": 9.428, "c": 8.976, "β": 99.44}, "minus_measured": {"volume": 0.75, "a": 0.104, "b": 0.174, "c": 0.112, "β": 0.06}, "volume_above_measured_percent": 4.6}, {"method": "PBE", "program": "our DFT code", "values": {"volume": 17.01, "a": 7.328, "b": 9.431, "c": 8.982, "β": 99.45}, "minus_measured": {"volume": 0.78, "a": 0.11, "b": 0.177, "c": 0.118, "β": 0.07}, "volume_above_measured_percent": 4.8, "vCPU_hours": 0.53, "longest_run": "Our DFT code, PBE single point (36 atoms, 16 k-points, spin-polarised): 52 s on 4 vCPUs (AMD EPYC)"}, {"method": "PBEsol", "program": "our DFT code", "values": {"volume": 16.42, "a": 7.24, "b": 9.323, "c": 8.871, "β": 99.25}, "minus_measured": {"volume": 0.19, "a": 0.022, "b": 0.069, "c": 0.007, "β": -0.13}, "volume_above_measured_percent": 1.2, "vCPU_hours": 0.66, "longest_run": "Our DFT code, PBEsol single point with band energies (36 atoms, 16 k-points, bands at 69 k-points): 73 s on 16 vCPUs (Intel Xeon)"}, {"method": "PBEsol", "program": "VASP 6.6.1", "values": {"volume": 16.41, "a": 7.238, "b": 9.321, "c": 8.87, "β": 99.26}, "minus_measured": {"volume": 0.18, "a": 0.02, "b": 0.067, "c": 0.006, "β": -0.12}, "volume_above_measured_percent": 1.1}, {"method": "revPBE", "program": "our DFT code", "values": {"volume": 17.52, "a": 7.397, "b": 9.521, "c": 9.082, "β": 99.62}, "minus_measured": {"volume": 1.29, "a": 0.179, "b": 0.267, "c": 0.218, "β": 0.24}, "volume_above_measured_percent": 8.0, "vCPU_hours": 0.58, "longest_run": "Our DFT code, revPBE single point (36 atoms, 16 k-points, spin-polarised): 54 s on 4 vCPUs (AMD EPYC)"}, {"method": "RPBE", "program": "our DFT code", "values": {"volume": 17.64, "a": 7.415, "b": 9.545, "c": 9.104, "β": 99.69}, "minus_measured": {"volume": 1.41, "a": 0.197, "b": 0.291, "c": 0.24, "β": 0.31}, "volume_above_measured_percent": 8.7, "vCPU_hours": 0.68, "longest_run": "Our DFT code, RPBE relaxation (36 atoms, 16 k-points, 10 steps): 69 s on 16 vCPUs (Intel Xeon)"}], "GGAs with dispersion forces": [{"method": "BEEF-vdW", "program": "VASP 6.6.1", "values": {"volume": 17.01, "a": 7.335, "b": 9.441, "c": 8.971, "β": 99.68}, "minus_measured": {"volume": 0.78, "a": 0.117, "b": 0.187, "c": 0.107, "β": 0.3}, "volume_above_measured_percent": 4.8}, {"method": "optB86b-vdW", "program": "VASP 6.6.1", "values": {"volume": 16.35, "a": 7.242, "b": 9.318, "c": 8.838, "β": 99.39}, "minus_measured": {"volume": 0.12, "a": 0.024, "b": 0.064, "c": -0.026, "β": 0.01}, "volume_above_measured_percent": 0.7}, {"method": "optB88-vdW", "program": "VASP 6.6.1", "values": {"volume": 16.42, "a": 7.255, "b": 9.332, "c": 8.849, "β": 99.37}, "minus_measured": {"volume": 0.19, "a": 0.037, "b": 0.078, "c": -0.015, "β": -0.01}, "volume_above_measured_percent": 1.2}, {"method": "PBE+D3", "program": "our DFT code", "values": {"volume": 16.52, "a": 7.268, "b": 9.343, "c": 8.876, "β": 99.38}, "minus_measured": {"volume": 0.29, "a": 0.05, "b": 0.089, "c": 0.012, "β": 0.0}, "volume_above_measured_percent": 1.8, "vCPU_hours": 0.48, "longest_run": "Our DFT code, PBE+D3 single point (36 atoms, 16 k-points, spin-polarised): 59 s on 4 vCPUs (AMD EPYC)"}, {"method": "rev-vdW-DF2", "program": "VASP 6.6.1", "values": {"volume": 16.43, "a": 7.252, "b": 9.335, "c": 8.854, "β": 99.4}, "minus_measured": {"volume": 0.2, "a": 0.034, "b": 0.081, "c": -0.01, "β": 0.02}, "volume_above_measured_percent": 1.2}, {"method": "revPBE+D3", "program": "our DFT code", "values": {"volume": 16.62, "a": 7.286, "b": 9.351, "c": 8.903, "β": 99.51}, "minus_measured": {"volume": 0.39, "a": 0.068, "b": 0.097, "c": 0.039, "β": 0.13}, "volume_above_measured_percent": 2.4, "vCPU_hours": 0.55, "longest_run": "Our DFT code, revPBE+D3 single point (36 atoms, 16 k-points, spin-polarised): 53 s on 4 vCPUs (AMD EPYC)"}, {"method": "rVV10", "program": "VASP 6.6.1", "values": {"volume": 16.57, "a": 7.277, "b": 9.361, "c": 8.874, "β": 99.25}, "minus_measured": {"volume": 0.34, "a": 0.059, "b": 0.107, "c": 0.01, "β": -0.13}, "volume_above_measured_percent": 2.1}, {"method": "vdW-DF-cx", "program": "VASP 6.6.1", "values": {"volume": 16.38, "a": 7.241, "b": 9.318, "c": 8.855, "β": 99.34}, "minus_measured": {"volume": 0.15, "a": 0.023, "b": 0.064, "c": -0.009, "β": -0.04}, "volume_above_measured_percent": 0.9}, {"method": "vdW-DF2", "program": "VASP 6.6.1", "values": {"volume": 17.2, "a": 7.372, "b": 9.477, "c": 8.99, "β": 99.52}, "minus_measured": {"volume": 0.97, "a": 0.154, "b": 0.223, "c": 0.126, "β": 0.14}, "volume_above_measured_percent": 6.0}, {"method": "vdW-DF3-opt2", "program": "VASP 6.6.1", "values": {"volume": 16.35, "a": 7.241, "b": 9.319, "c": 8.838, "β": 99.37}, "minus_measured": {"volume": 0.12, "a": 0.023, "b": 0.065, "c": -0.026, "β": -0.01}, "volume_above_measured_percent": 0.7}], "meta-GGAs": [{"method": "LAK", "program": "VASP 6.6.1", "values": {"volume": 16.47, "a": 7.268, "b": 9.341, "c": 8.853, "β": 99.36}, "minus_measured": {"volume": 0.24, "a": 0.05, "b": 0.087, "c": -0.011, "β": -0.02}, "volume_above_measured_percent": 1.5}, {"method": "MS2", "program": "VASP 6.6.1", "values": {"volume": 16.43, "a": 7.247, "b": 9.332, "c": 8.865, "β": 99.49}, "minus_measured": {"volume": 0.2, "a": 0.029, "b": 0.078, "c": 0.001, "β": 0.11}, "volume_above_measured_percent": 1.2}, {"method": "revTPSS", "program": "VASP 6.6.1", "values": {"volume": 16.79, "a": 7.291, "b": 9.381, "c": 8.957, "β": 99.35}, "minus_measured": {"volume": 0.56, "a": 0.073, "b": 0.127, "c": 0.093, "β": -0.03}, "volume_above_measured_percent": 3.5}, {"method": "r²SCAN", "program": "our DFT code", "values": {"volume": 16.51, "a": 7.262, "b": 9.34, "c": 8.883, "β": 99.41}, "minus_measured": {"volume": 0.28, "a": 0.044, "b": 0.086, "c": 0.019, "β": 0.03}, "volume_above_measured_percent": 1.8, "vCPU_hours": 0.75, "longest_run": "Our DFT code, r²SCAN single point with band energies (36 atoms, 16 k-points, bands at 61 k-points): 47 s on 16 vCPUs (AMD EPYC)"}, {"method": "r²SCAN", "program": "VASP 6.6.1", "values": {"volume": 16.48, "a": 7.258, "b": 9.335, "c": 8.879, "β": 99.41}, "minus_measured": {"volume": 0.25, "a": 0.04, "b": 0.081, "c": 0.015, "β": 0.03}, "volume_above_measured_percent": 1.6}, {"method": "r²SCAN", "program": "ABINIT 10.8.3", "values": {"volume": 16.59, "a": 7.273, "b": 9.354, "c": 8.898, "β": 99.42}, "minus_measured": {"volume": 0.36, "a": 0.055, "b": 0.1, "c": 0.034, "β": 0.04}, "volume_above_measured_percent": 2.2}, {"method": "r²SCAN+D3", "program": "our DFT code", "values": {"volume": 16.27, "a": 7.233, "b": 9.295, "c": 8.827, "β": 99.33}, "minus_measured": {"volume": 0.04, "a": 0.015, "b": 0.041, "c": -0.037, "β": -0.05}, "volume_above_measured_percent": 0.2, "vCPU_hours": 0.62, "longest_run": "Our DFT code, r²SCAN+D3 single point (36 atoms, 60 k-points): 44 s on 16 vCPUs (Intel Xeon)"}, {"method": "r²SCAN+D4", "program": "our DFT code", "values": {"volume": 16.3, "a": 7.235, "b": 9.298, "c": 8.837, "β": 99.32}, "minus_measured": {"volume": 0.07, "a": 0.017, "b": 0.044, "c": -0.027, "β": -0.06}, "volume_above_measured_percent": 0.4, "vCPU_hours": 0.53, "longest_run": "Our DFT code, r²SCAN+D4 single point (36 atoms, 60 k-points): 34 s on 16 vCPUs (Intel Xeon)"}, {"method": "r²SCAN+rVV10", "program": "our DFT code", "values": {"volume": 16.2, "a": 7.224, "b": 9.286, "c": 8.813, "β": 99.36}, "minus_measured": {"volume": -0.03, "a": 0.006, "b": 0.032, "c": -0.051, "β": -0.02}, "volume_above_measured_percent": -0.2, "vCPU_hours": 0.52, "longest_run": "Our DFT code, r²SCAN+rVV10 single point (36 atoms, 60 k-points): 30 s on 16 vCPUs (AMD EPYC)"}, {"method": "SCAN", "program": "VASP 6.6.1", "values": {"volume": 16.34, "a": 7.239, "b": 9.321, "c": 8.84, "β": 99.61}, "minus_measured": {"volume": 0.11, "a": 0.021, "b": 0.067, "c": -0.024, "β": 0.23}, "volume_above_measured_percent": 0.7}], "hybrid functionals": [{"method": "B3LYP", "program": "our DFT code", "values": {"volume": 17.0, "a": 7.335, "b": 9.422, "c": 8.975, "β": 99.36}, "minus_measured": {"volume": 0.77, "a": 0.117, "b": 0.168, "c": 0.111, "β": -0.02}, "volume_above_measured_percent": 4.8, "vCPU_hours": 2.1, "longest_run": "Our DFT code, r²SCAN single point with band energies (36 atoms, 16 k-points, bands at 70 k-points): 2.8 min on 16 vCPUs (Intel Xeon)"}, {"method": "HSE06", "program": "our DFT code", "values": {"volume": 16.62, "a": 7.276, "b": 9.355, "c": 8.911, "β": 99.33}, "minus_measured": {"volume": 0.39, "a": 0.058, "b": 0.101, "c": 0.047, "β": -0.05}, "volume_above_measured_percent": 2.4, "vCPU_hours": 1.3, "longest_run": "Our DFT code, HSE06 relaxation (36 atoms, 6 k-points, 8 steps): 67 s on 16 vCPUs (AMD EPYC)"}, {"method": "HSE06", "program": "VASP 6.6.1", "values": {"volume": 16.57, "a": 7.271, "b": 9.343, "c": 8.9, "β": 99.33}, "minus_measured": {"volume": 0.34, "a": 0.053, "b": 0.089, "c": 0.036, "β": -0.05}, "volume_above_measured_percent": 2.1}, {"method": "HSE06+D3", "program": "our DFT code", "values": {"volume": 16.07, "a": 7.21, "b": 9.249, "c": 8.785, "β": 99.17}, "minus_measured": {"volume": -0.16, "a": -0.008, "b": -0.005, "c": -0.079, "β": -0.21}, "volume_above_measured_percent": -1.0, "vCPU_hours": 1.2, "longest_run": "Our DFT code, HSE06+D3 relaxation (36 atoms, 6 k-points, 7 steps): 66 s on 16 vCPUs (AMD EPYC)"}, {"method": "HSEsol", "program": "our DFT code", "values": {"volume": 16.22, "a": 7.217, "b": 9.276, "c": 8.835, "β": 99.17}, "minus_measured": {"volume": -0.01, "a": -0.001, "b": 0.022, "c": -0.029, "β": -0.21}, "volume_above_measured_percent": 0.0, "vCPU_hours": 7.4, "longest_run": "Our DFT code, HSEsol relaxation (36 atoms, 6 k-points, 12 steps): 22 min on 16 vCPUs (Intel Xeon)"}, {"method": "PBE0", "program": "our DFT code", "values": {"volume": 16.62, "a": 7.275, "b": 9.352, "c": 8.911, "β": 99.34}, "minus_measured": {"volume": 0.39, "a": 0.057, "b": 0.098, "c": 0.047, "β": -0.04}, "volume_above_measured_percent": 2.4, "vCPU_hours": 1.6, "longest_run": "Our DFT code, r²SCAN single point with band energies (36 atoms, 16 k-points, bands at 38 k-points): 1.8 min on 16 vCPUs (Intel Xeon)"}, {"method": "r²SCAN0", "program": "our DFT code", "values": {"volume": 16.34, "a": 7.24, "b": 9.299, "c": 8.856, "β": 99.34}, "minus_measured": {"volume": 0.11, "a": 0.022, "b": 0.045, "c": -0.008, "β": -0.04}, "volume_above_measured_percent": 0.7, "vCPU_hours": 1.2, "longest_run": "Our DFT code, r²SCAN0 relaxation (36 atoms, 6 k-points, 10 steps): 70 s on 16 vCPUs (AMD EPYC)"}, {"method": "r²SCANh", "program": "our DFT code", "values": {"volume": 16.44, "a": 7.253, "b": 9.324, "c": 8.87, "β": 99.37}, "minus_measured": {"volume": 0.21, "a": 0.035, "b": 0.07, "c": 0.006, "β": -0.01}, "volume_above_measured_percent": 1.3, "vCPU_hours": 1.3, "longest_run": "Our DFT code, r²SCANh relaxation (36 atoms, 6 k-points, 8 steps): 54 s on 16 vCPUs (AMD EPYC)"}]}, "without_a_value": [{"methods": ["AM05 in VASP"], "why": "It gave no result. The electrons did not reach self-consistency."}, {"methods": ["r²SCAN-L in VASP"], "why": "Our set-up doesn't run it."}, {"methods": ["OFR2 in VASP"], "why": "Our set-up doesn't run it."}]}